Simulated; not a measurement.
{"formula": "MgTiO3", "space_group": "R-3", "property": "heat capacity and entropy", "units": {"heat capacity": "J/(K·mol of atoms)", "standard entropy": "J/(K·mol of atoms)"}, "notes": ["A measured heat capacity is at constant pressure, and so tends to lie above one at constant volume. It also includes any share of the spins and of the conduction electrons.", "A measured entropy includes any share of the spins and of the conduction electrons, and what expansion adds, which a value at a fixed volume leaves out.", "The starting structure is a measured one from the Crystallography Open Database, with 10 atoms in the primitive cell.", "A method without structure_from relaxed the crystal itself. Its time sums all of its runs on this crystal, with any search of magnetic orders. A method with structure_from starts from that ground state, whose runs its time leaves out, and so does one with relaxed_again_from, which then relaxes the crystal by its own method. Runs on elements and free atoms, which many crystals share, are mostly left out too. Machines differ, so like runs' times can differ severalfold. K-points are counted before symmetry."], "measured": [{"quantity": "heat capacity", "value": 18.61, "conditions": "at 298 K", "source": "assessed by Robie and Hemingway, U.S. Geological Survey Bulletin 2131, 1995"}, {"quantity": "standard entropy", "value": 14.93, "conditions": "at 298.15 K, by adiabatic calorimetry", "source": "Robie et al., Journal of Chemical Thermodynamics, 1989"}], "calculated": {"learned potentials": [{"method": "PET-MAD", "program": "the learned potential PET-MAD", "relaxed_again_from": "r²SCAN", "calculation": "harmonic phonons in a learned potential", "qualified_as": {"heat capacity": "harmonic, at constant volume, on a structure that the potential relaxed and DFT didn't, at 298 K", "standard entropy": "harmonic, on a structure that the potential relaxed and DFT didn't, at 298 K"}, "values": {"heat capacity": 18.4, "standard entropy": 15.1}, "minus_measured": {"heat capacity": -0.2, "standard entropy": 0.2}, "vCPU_hours": 0.032, "longest_run": "phonopy, phonon spectrum and thermal properties from given force constants (10 atoms): 3 s on 4 vCPUs (AMD EPYC)"}, {"method": "PET-MAD, quasi-harmonic to first order, at constant pressure, on a structure that the potential relaxed and DFT didn't, at 300 K", "program": "the learned potential PET-MAD", "relaxed_again_from": "r²SCAN", "calculation": "quasi-harmonic phonons in a learned potential", "values": {"heat capacity": 18.8}, "minus_measured": {"heat capacity": 0.2}, "vCPU_hours": 0.08, "longest_run": "The learned potential PET-MAD, relaxation, and quasi-harmonic phonons in supercells (10-atom unit cell): 61 s on 4 vCPUs (AMD EPYC)"}, {"method": "PET-OMAD", "program": "the learned potential PET-OMAD", "relaxed_again_from": "r²SCAN", "calculation": "harmonic phonons in a learned potential", "qualified_as": {"heat capacity": "harmonic, at constant volume, on a structure that the potential relaxed and DFT didn't, at 298 K", "standard entropy": "harmonic, on a structure that the potential relaxed and DFT didn't, at 298 K"}, "values": {"heat capacity": 18.5, "standard entropy": 15.5}, "minus_measured": {"heat capacity": -0.1, "standard entropy": 0.6}, "vCPU_hours": 0.024, "longest_run": "phonopy, phonon spectrum and thermal properties from given force constants (10 atoms): 3 s on 4 vCPUs (Intel Xeon)"}, {"method": "PET-OMAD, quasi-harmonic to first order, at constant pressure, on a structure that the potential relaxed and DFT didn't, at 300 K", "program": "the learned potential PET-OMAD", "relaxed_again_from": "r²SCAN", "calculation": "quasi-harmonic phonons in a learned potential", "values": {"heat capacity": 18.9}, "minus_measured": {"heat capacity": 0.3}, "vCPU_hours": 0.068, "longest_run": "The learned potential PET-OMAD, relaxation, and quasi-harmonic phonons in supercells (10-atom unit cell): 53 s on 4 vCPUs (AMD EPYC)"}, {"method": "PET-OMat", "program": "the learned potential PET-OMat", "relaxed_again_from": "r²SCAN", "calculation": "harmonic phonons in a learned potential", "qualified_as": {"heat capacity": "harmonic, at constant volume, on a structure that the potential relaxed and DFT didn't, at 298 K", "standard entropy": "harmonic, on a structure that the potential relaxed and DFT didn't, at 298 K"}, "values": {"heat capacity": 18.7, "standard entropy": 15.8}, "minus_measured": {"heat capacity": 0.1, "standard entropy": 0.9}, "vCPU_hours": 0.024, "longest_run": "phonopy, phonon spectrum and thermal properties from given force constants (10 atoms): 2 s on 4 vCPUs (AMD EPYC)"}, {"method": "PET-OMat, quasi-harmonic to first order, at constant pressure, on a structure that the potential relaxed and DFT didn't, at 300 K", "program": "the learned potential PET-OMat", "relaxed_again_from": "r²SCAN", "calculation": "quasi-harmonic phonons in a learned potential", "values": {"heat capacity": 19.1}, "minus_measured": {"heat capacity": 0.5}, "vCPU_hours": 0.068, "longest_run": "The learned potential PET-OMat, relaxation, and quasi-harmonic phonons in supercells (10-atom unit cell): 52 s on 4 vCPUs (AMD EPYC)"}], "GGAs": [{"method": "PBEsol", "program": "dft", "relaxed_again_from": "r²SCAN", "calculation": "harmonic phonons", "qualified_as": {"heat capacity": "harmonic, at constant volume, at 298 K, on the crystal relaxed again in that", "standard entropy": "harmonic, at 298 K, on the crystal relaxed again in that"}, "values": {"heat capacity": 18.4, "standard entropy": 15.3}, "minus_measured": {"heat capacity": -0.2, "standard entropy": 0.4}, "vCPU_hours": 0.8, "longest_run": "PBEsol DFPT permittivity and Born charges with their ground state (10 atoms, 98 k-points, 128-point k-mesh for the field's response in a reduced basis): 65 s on 4 vCPUs (Intel Xeon)"}, {"method": "PBEsol, quasi-harmonic to first order, at constant pressure, with the electrons' part, if any, at 300 K, on the crystal relaxed again in that", "program": "The DFT code; the learned potential PET-OMAD; the learned potential PET-MAD; the learned potential PET-OMat", "relaxed_again_from": "r²SCAN", "calculation": "quasi-harmonic phonons", "notes": ["Learned potentials only chose its wavevectors and screened its stability."], "values": {"heat capacity": 18.8}, "minus_measured": {"heat capacity": 0.2}, "vCPU_hours": 0.73, "longest_run": "PBEsol single point (20 atoms, 60 k-points): 24 s on 4 vCPUs (Intel Xeon)"}], "meta-GGAs": [{"method": "r²SCAN", "program": "dft", "structure_from": "r²SCAN", "calculation": "harmonic phonons", "qualified_as": {"heat capacity": "harmonic, at constant volume, at 298 K", "standard entropy": "harmonic, at 298 K"}, "values": {"heat capacity": 18.1, "standard entropy": 14.8}, "minus_measured": {"heat capacity": -0.5, "standard entropy": -0.1}, "vCPU_hours": 2.2, "longest_run": "r²SCAN DFPT permittivity and Born charges with their ground state (10 atoms, 98 k-points): 93 s on 16 vCPUs (Intel Xeon)"}, {"method": "r²SCAN, quasi-harmonic to first order, at constant pressure, with the electrons' part, if any, at 300 K", "program": "The DFT code; the learned potential PET-OMAD; the learned potential PET-MAD; the learned potential PET-OMat", "structure_from": "r²SCAN", "calculation": "quasi-harmonic phonons", "notes": ["Learned potentials only chose its wavevectors and screened its stability."], "values": {"heat capacity": 18.5}, "minus_measured": {"heat capacity": -0.1}, "vCPU_hours": 2.0, "longest_run": "r²SCAN single point (20 atoms, 60 k-points): 85 s on 4 vCPUs (Intel Xeon)"}]}}